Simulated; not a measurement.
{"formula": "V", "space_group": "Im-3m", "property": "thermal expansion", "units": {}, "notes": ["The starting structure is a measured one from the Crystallography Open Database, with 1 atom in the primitive cell.", "A method without structure_from relaxed the crystal itself. Its time sums all of its runs on this crystal, with any search of magnetic orders. A method with structure_from starts from that ground state, whose runs its time leaves out, and so does one with relaxed_again_from, which then relaxes the crystal by its own method. Runs on elements and free atoms, which many crystals share, are mostly left out too. Machines differ, so like runs' times can differ severalfold. K-points are counted before symmetry."], "measured": [{"quantity": "Grüneisen parameter", "value": 1.3, "conditions": "from expansion, compressibility and heat capacity", "source": "assessed by Murali et al., arXiv:1504.03537, 2015"}], "calculated": {"learned potentials": [{"method": "PET-MAD, quasi-harmonic to first order, on a structure that the potential relaxed and DFT didn't, at 300 K", "program": "the learned potential PET-MAD", "relaxed_again_from": "r²SCAN", "calculation": "quasi-harmonic phonons in a learned potential", "values": {"Grüneisen parameter": 1.03}, "minus_measured": {"Grüneisen parameter": -0.27}, "vCPU_hours": 0.05, "longest_run": "The learned potential PET-MAD, relaxation, and quasi-harmonic phonons in supercells (1-atom unit cell): 32 s on 4 vCPUs (AMD EPYC)"}, {"method": "PET-OMAD, quasi-harmonic to first order, on a structure that the potential relaxed and DFT didn't, at 300 K", "program": "the learned potential PET-OMAD", "relaxed_again_from": "r²SCAN", "calculation": "quasi-harmonic phonons in a learned potential", "values": {"Grüneisen parameter": 1.38}, "minus_measured": {"Grüneisen parameter": 0.08}, "vCPU_hours": 0.039, "longest_run": "The learned potential PET-OMAD, relaxation, and quasi-harmonic phonons in supercells (1-atom unit cell): 25 s on 4 vCPUs (AMD EPYC)"}, {"method": "PET-OMat, quasi-harmonic to first order, on a structure that the potential relaxed and DFT didn't, at 300 K", "program": "the learned potential PET-OMat", "relaxed_again_from": "r²SCAN", "calculation": "quasi-harmonic phonons in a learned potential", "values": {"Grüneisen parameter": 2.0}, "minus_measured": {"Grüneisen parameter": 0.7}, "vCPU_hours": 0.039, "longest_run": "The learned potential PET-OMat, relaxation, and quasi-harmonic phonons in supercells (1-atom unit cell): 25 s on 4 vCPUs (AMD EPYC)"}], "GGAs": [{"method": "PBEsol, quasi-harmonic to first order, at 300 K, on the crystal relaxed again in that", "program": "The DFT code; the learned potential PET-OMAD; the learned potential PET-MAD; the learned potential PET-OMat", "relaxed_again_from": "r²SCAN", "calculation": "quasi-harmonic phonons", "notes": ["Learned potentials only chose its wavevectors and screened its stability."], "values": {"Grüneisen parameter": 1.53}, "minus_measured": {"Grüneisen parameter": 0.23}, "vCPU_hours": 0.36, "longest_run": "PBEsol single point (6 atoms, 392 k-points, 529 eV cutoff): 20 s on 4 vCPUs (Intel Xeon)", "notes_on_the_results": {"notes": ["In our test the first-order coefficient in plain PBEsol was 12% too low for Ti, and 14% for Cu."]}}], "meta-GGAs": [{"method": "r²SCAN, quasi-harmonic to first order, at 300 K", "program": "The DFT code; the learned potential PET-OMAD; the learned potential PET-MAD; the learned potential PET-OMat", "structure_from": "r²SCAN", "calculation": "quasi-harmonic phonons", "notes": ["Learned potentials only chose its wavevectors and screened its stability.", "In our test the first-order coefficient in plain r²SCAN was 15% too low for Ti, and 11% for Cu."], "values": {"Grüneisen parameter": 1.59}, "minus_measured": {"Grüneisen parameter": 0.29}, "vCPU_hours": 0.7, "longest_run": "r²SCAN single point (6 atoms, 392 k-points): 31 s on 4 vCPUs (AMD EPYC)"}]}}